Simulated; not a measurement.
{"formula": "Mo2S3", "space_group": "P2_1/m", "property": "formation and cohesive energy", "units": {"formation energy": "eV per atom", "cohesive energy": "eV per atom"}, "notes": ["A measured enthalpy of formation is usually for about 298 K, and from the elements in their standard states. It includes zero-point motion and the heat that the compound and its elements take up from 0 K, which a calculated formation energy leaves out.", "The measured volume is a single paper's, mostly at room temperature, and other papers' can differ from it by 1 or 2%.", "The starting structure is a measured one from the Crystallography Open Database, with 10 atoms in the primitive cell.", "Each ground state has the lowest of a few collinear magnetic orders, which needn't be the real crystal's.", "A method without structure_from relaxed the crystal itself. Its time sums all of its runs on this crystal, with any search of magnetic orders. A method with structure_from starts from that ground state, whose runs its time leaves out, and so does one with relaxed_again_from, which then relaxes the crystal by its own method. Runs on elements and free atoms, which many crystals share, are mostly left out too. Machines differ, so like runs' times can differ severalfold. K-points are counted before symmetry."], "notes_on_several_methods": [{"methods": ["MACE-MPA-0 (a learned potential that was trained on PBE), at its own relaxed structure and not DFT's", "PET-OMat (a learned potential that was trained on PBE), at its own relaxed structure and not DFT's", "PET-OMATPES (a learned potential that was trained on r²SCAN), at its own relaxed structure and not DFT's", "BEEF-vdW, with its ensemble's spread", "LAK", "MS2", "r²SCAN", "r²SCAN+D3", "r²SCAN+D4", "r²SCAN+rVV10", "r²SCAN-L", "SCAN", "HSE06 in VASP 6.6.1"], "note": "The ground state's runs didn't search the filling of the open d or f shell, so a state of lower energy, perhaps with a gap, may have been missed."}], "measured": [{"quantity": "enthalpy of formation", "value": -0.843, "conditions": "taken here to be of the form with space group P2_1/m", "source": "quoted by Tiwari et al., arXiv:2101.04767, 2021"}, {"quantity": "cohesive energy", "value": 5.3, "conditions": "as an enthalpy, which we made from the first enthalpy of formation above and the elements' measured enthalpies of atomisation at 298 K", "source": "for the elements, McBride et al., NASA Glenn Coefficients for Calculating Thermodynamic Properties of Individual Species, 2002; Cox et al., CODATA Key Values for Thermodynamics, 1989", "remark": "Vibrations, and the free atoms' spin–orbit coupling, usually put such a value below the cohesive energy that is calculated without them, most of all with light or with heavy elements."}], "calculated": {"learned potentials": [{"method": "MACE-MPA-0 (a learned potential that was trained on PBE), at its own relaxed structure and not DFT's", "program": "UPET 0.3.1; MACE 0.3.16; ASE 3.30", "values": {"formation energy": -0.689}, "minus_measured": {"formation energy": 0.154}, "vCPU_hours": 0.38, "longest_run": "The learned potentials MACE-MPA-0, PET-MAD, PET-OMat and PET-OMATPES, relaxation in each (32 atoms): 1.9 min on 4 vCPUs (AMD EPYC)", "time_is_shared_with": ["PET-OMATPES", "PET-OMat"]}, {"method": "PET-OMat (a learned potential that was trained on PBE), at its own relaxed structure and not DFT's", "program": "UPET 0.3.1; MACE 0.3.16; ASE 3.30", "values": {"formation energy": -0.697}, "minus_measured": {"formation energy": 0.146}, "vCPU_hours": 0.38, "longest_run": "The learned potentials MACE-MPA-0, PET-MAD, PET-OMat and PET-OMATPES, relaxation in each (32 atoms): 1.9 min on 4 vCPUs (AMD EPYC)", "time_is_shared_with": ["PET-OMATPES", "MACE-MPA-0"]}, {"method": "PET-OMATPES (a learned potential that was trained on r²SCAN), at its own relaxed structure and not DFT's", "program": "UPET 0.3.1; MACE 0.3.16; ASE 3.30", "values": {"formation energy": -0.808}, "minus_measured": {"formation energy": 0.035}, "vCPU_hours": 0.38, "longest_run": "The learned potentials MACE-MPA-0, PET-MAD, PET-OMat and PET-OMATPES, relaxation in each (32 atoms): 1.9 min on 4 vCPUs (AMD EPYC)", "time_is_shared_with": ["PET-OMat", "MACE-MPA-0"]}], "the local density approximation": [{"method": "LDA", "program": "our DFT code", "notes": ["Its PAW files were made for PBE, and in tests two programs' LDA formation energies typically differed by 0.01 eV per atom, and by 0.02 in oxides."], "values": {"formation energy": -0.876}, "minus_measured": {"formation energy": -0.033}, "volume_above_measured_percent": -5.4, "magnetic_order": "none", "vCPU_hours": 0.17, "longest_run": "Our DFT code, LDA single point with band energies (10 atoms, 300 k-points, bands at 396 k-points): 22 s on 16 vCPUs (Intel Xeon)"}], "GGAs": [{"method": "BLYP", "program": "our DFT code", "values": {"formation energy": -0.654}, "minus_measured": {"formation energy": 0.189}, "volume_above_measured_percent": 9.6, "magnetic_order": "none", "vCPU_hours": 0.38, "longest_run": "Our DFT code, BLYP single point with band energies (10 atoms, 280 k-points, bands at 351 k-points): 25 s on 16 vCPUs (Intel Xeon)"}, {"method": "PBE", "program": "VASP 6.6.1", "values": {"formation energy": -0.707}, "minus_measured": {"formation energy": 0.136}, "volume_above_measured_percent": 1.5, "magnetic_order": "none"}, {"method": "PBE", "program": "our DFT code", "values": {"formation energy": -0.711}, "minus_measured": {"formation energy": 0.132}, "volume_above_measured_percent": 1.4, "magnetic_order": "none", "vCPU_hours": 0.22, "longest_run": "Our DFT code, PBE single point (10 atoms, 528 k-points): 11 s on 4 vCPUs (AMD EPYC)"}, {"method": "PBEsol", "program": "our DFT code", "values": {"formation energy": -0.818}, "minus_measured": {"formation energy": 0.025}, "volume_above_measured_percent": -3.4, "magnetic_order": "none", "vCPU_hours": 0.29, "longest_run": "Our DFT code, PBEsol single point (20 atoms, 112 k-points, spin-polarised, light settings): 16 s on 16 vCPUs (AMD EPYC)"}, {"method": "PBEsol", "program": "VASP 6.6.1", "values": {"formation energy": -0.813}, "minus_measured": {"formation energy": 0.03}, "volume_above_measured_percent": -3.3, "magnetic_order": "none"}, {"method": "revPBE", "program": "our DFT code", "values": {"formation energy": -0.618}, "minus_measured": {"formation energy": 0.225}, "volume_above_measured_percent": 3.6, "magnetic_order": "none", "vCPU_hours": 0.24, "longest_run": "Our DFT code, revPBE single point (10 atoms, 60 k-points, spin-polarised): 13 s on 4 vCPUs (AMD EPYC)"}, {"method": "RPBE", "program": "our DFT code", "values": {"formation energy": -0.6}, "minus_measured": {"formation energy": 0.243}, "volume_above_measured_percent": 4.5, "magnetic_order": "none", "vCPU_hours": 0.37, "longest_run": "Our DFT code, RPBE single point (20 atoms, 100 k-points, spin-polarised, light settings): 22 s on 16 vCPUs (Intel Xeon)"}], "GGAs with dispersion forces": [{"method": "BEEF-vdW", "program": "VASP 6.6.1", "values": {"formation energy": -0.678}, "minus_measured": {"formation energy": 0.165}, "volume_above_measured_percent": 2.6, "magnetic_order": "none"}, {"method": "optB86b-vdW", "program": "VASP 6.6.1", "values": {"formation energy": -0.8}, "minus_measured": {"formation energy": 0.043}, "volume_above_measured_percent": -0.7, "magnetic_order": "none"}, {"method": "optB88-vdW", "program": "VASP 6.6.1", "values": {"formation energy": -0.798}, "minus_measured": {"formation energy": 0.045}, "volume_above_measured_percent": 1.8, "magnetic_order": "none"}, {"method": "PBE+D3", "program": "our DFT code", "values": {"formation energy": -0.796}, "minus_measured": {"formation energy": 0.047}, "volume_above_measured_percent": -3.3, "magnetic_order": "none", "vCPU_hours": 0.22, "longest_run": "Our DFT code, PBE+D3 single point (10 atoms, 528 k-points): 12 s on 4 vCPUs (AMD EPYC)"}, {"method": "rev-vdW-DF2", "program": "VASP 6.6.1", "values": {"formation energy": -0.8}, "minus_measured": {"formation energy": 0.043}, "volume_above_measured_percent": -0.6, "magnetic_order": "none"}, {"method": "revPBE+D3", "program": "our DFT code", "values": {"formation energy": -0.831}, "minus_measured": {"formation energy": 0.012}, "volume_above_measured_percent": -5.8, "magnetic_order": "none", "vCPU_hours": 0.24, "longest_run": "Our DFT code, revPBE+D3 single point (10 atoms, 60 k-points, spin-polarised): 12 s on 4 vCPUs (AMD EPYC)"}, {"method": "rVV10", "program": "VASP 6.6.1", "values": {"formation energy": -0.721}, "minus_measured": {"formation energy": 0.122}, "volume_above_measured_percent": 4.1, "magnetic_order": "none"}, {"method": "vdW-DF-cx", "program": "VASP 6.6.1", "values": {"formation energy": -0.817}, "minus_measured": {"formation energy": 0.026}, "volume_above_measured_percent": -2.4, "magnetic_order": "none"}, {"method": "vdW-DF2", "program": "VASP 6.6.1", "values": {"formation energy": -0.707}, "minus_measured": {"formation energy": 0.136}, "volume_above_measured_percent": 12.3, "magnetic_order": "none"}, {"method": "vdW-DF3-opt2", "program": "VASP 6.6.1", "values": {"formation energy": -0.813}, "minus_measured": {"formation energy": 0.03}, "volume_above_measured_percent": -1.1, "magnetic_order": "none"}, {"method": "BEEF-vdW, with its ensemble's spread", "program": "VASP 6.6.1", "relaxed_again_from": "r²SCAN", "uncertainty_of_the_calculation": {"formation energy": 0.12}, "values": {"formation energy": -0.678}, "minus_measured": {"formation energy": 0.165}}], "meta-GGAs": [{"method": "LAK", "program": "VASP 6.6.1", "values": {"formation energy": -0.791}, "minus_measured": {"formation energy": 0.052}, "volume_above_measured_percent": 7.3, "magnetic_order": "antiferromagnetic"}, {"method": "MS2", "program": "VASP 6.6.1", "notes": ["In our tests on magnetic metals, MS2's runs in VASP on one structure settled in states up to 0.17 eV per atom apart."], "values": {"formation energy": -0.725}, "minus_measured": {"formation energy": 0.118}, "volume_above_measured_percent": 0.1, "magnetic_order": "ferromagnetic, undecided"}, {"method": "OFR2", "program": "VASP 6.6.1", "notes": ["In our tests this functional took one or more elements, which it isn't run on, to energies that seem too low by over 0.1 eV per atom. A compound could do the same."], "values": {"formation energy": -0.795}, "minus_measured": {"formation energy": 0.048}, "volume_above_measured_percent": -1.0, "magnetic_order": "none"}, {"method": "revTPSS", "program": "VASP 6.6.1", "notes": ["In our tests this functional took one or more elements, which it isn't run on, to energies that seem too low by over 0.1 eV per atom. A compound could do the same."], "values": {"formation energy": -0.727}, "minus_measured": {"formation energy": 0.116}, "volume_above_measured_percent": -1.1, "magnetic_order": "none"}, {"method": "r²SCAN", "program": "our DFT code", "values": {"formation energy": -0.816, "cohesive energy": 4.84}, "minus_measured": {"formation energy": 0.027, "cohesive energy": -0.46}, "volume_above_measured_percent": 1.4, "magnetic_order": "ferromagnetic, undecided", "vCPU_hours": 0.86, "longest_run": "Our DFT code, r²SCAN single point with band energies (10 atoms, 528 k-points, bands at 362 k-points, spin-polarised): 24 s on 16 vCPUs (AMD EPYC)"}, {"method": "r²SCAN", "program": "VASP 6.6.1", "values": {"formation energy": -0.821, "cohesive energy": 4.82}, "minus_measured": {"formation energy": 0.022, "cohesive energy": -0.48}, "volume_above_measured_percent": 1.4, "magnetic_order": "ferromagnetic, undecided"}, {"method": "r²SCAN", "program": "ABINIT 10.8.3", "values": {"formation energy": -0.816}, "minus_measured": {"formation energy": 0.027}, "volume_above_measured_percent": 1.7, "magnetic_order": "ferromagnetic, undecided"}, {"method": "r²SCAN+D3", "program": "our DFT code", "values": {"formation energy": -0.844}, "minus_measured": {"formation energy": -0.001}, "volume_above_measured_percent": -0.7, "magnetic_order": "ferromagnetic, undecided", "vCPU_hours": 0.72, "longest_run": "Our DFT code, r²SCAN+D3 single point (20 atoms, 96 k-points, spin-polarised, light settings): 21 s on 16 vCPUs (Intel Xeon)"}, {"method": "r²SCAN+D4", "program": "our DFT code", "values": {"formation energy": -0.849}, "minus_measured": {"formation energy": -0.006}, "volume_above_measured_percent": 0.0, "magnetic_order": "ferromagnetic, undecided", "vCPU_hours": 0.59, "longest_run": "Our DFT code, r²SCAN+D4 single point (20 atoms, 108 k-points, spin-polarised, light settings): 19 s on 16 vCPUs (AMD EPYC)"}, {"method": "r²SCAN+rVV10", "program": "our DFT code", "values": {"formation energy": -0.841, "cohesive energy": 5.09}, "minus_measured": {"formation energy": 0.002, "cohesive energy": -0.21}, "volume_above_measured_percent": 0.0, "magnetic_order": "ferromagnetic, undecided", "vCPU_hours": 0.69, "longest_run": "Our DFT code, r²SCAN+rVV10 single point (10 atoms, 528 k-points, spin-polarised): 41 s on 16 vCPUs (Intel Xeon)"}, {"method": "r²SCAN-L", "program": "VASP 6.6.1", "notes": ["In our tests this functional took one or more elements, which it isn't run on, to energies that seem too low by over 0.1 eV per atom. A compound could do the same."], "values": {"formation energy": -0.802}, "minus_measured": {"formation energy": 0.041}, "volume_above_measured_percent": 2.2, "magnetic_order": "ferromagnetic, undecided"}, {"method": "SCAN", "program": "VASP 6.6.1", "values": {"formation energy": -0.785}, "minus_measured": {"formation energy": 0.058}, "volume_above_measured_percent": 0.8, "magnetic_order": "ferromagnetic, undecided"}], "hybrid functionals": [{"method": "B3LYP", "program": "our DFT code", "values": {"formation energy": -0.718}, "minus_measured": {"formation energy": 0.125}, "volume_above_measured_percent": 5.9, "magnetic_order": "none", "vCPU_hours": 29, "longest_run": "Our DFT code, B3LYP single point (20 atoms, 48 k-points, spin-polarised): 18 min on 16 vCPUs (AMD EPYC)"}, {"method": "HSE06", "program": "our DFT code", "values": {"formation energy": -0.769}, "minus_measured": {"formation energy": 0.074}, "volume_above_measured_percent": -1.1, "magnetic_order": "ferromagnetic", "vCPU_hours": 34, "longest_run": "Our DFT code, HSE06 single point (20 atoms, 48 k-points, spin-polarised): 29 min on 16 vCPUs (Intel Xeon)"}, {"method": "HSE06", "program": "VASP 6.6.1", "values": {"formation energy": -0.765}, "minus_measured": {"formation energy": 0.078}, "volume_above_measured_percent": -1.1, "magnetic_order": "ferromagnetic, undecided"}, {"method": "HSE06+D3", "program": "our DFT code", "values": {"formation energy": -0.831}, "minus_measured": {"formation energy": 0.012}, "volume_above_measured_percent": -5.2, "magnetic_order": "antiferromagnetic, undecided", "vCPU_hours": 65, "longest_run": "Our DFT code, HSE06+D3 single point (20 atoms, 40 k-points, spin-polarised): 42 min on 16 vCPUs (AMD EPYC)"}, {"method": "HSEsol", "program": "our DFT code", "values": {"formation energy": -0.844}, "minus_measured": {"formation energy": -0.001}, "volume_above_measured_percent": -3.9, "magnetic_order": "ferromagnetic, too faint to trust", "vCPU_hours": 32, "longest_run": "Our DFT code, HSEsol relaxation (10 atoms, 96 k-points, spin-polarised, 7 steps): 34 min on 16 vCPUs (AMD EPYC)"}, {"method": "PBE0", "program": "our DFT code", "values": {"formation energy": -0.768}, "minus_measured": {"formation energy": 0.075}, "volume_above_measured_percent": -1.0, "magnetic_order": "ferromagnetic", "vCPU_hours": 32, "longest_run": "Our DFT code, PBE0 single point (20 atoms, 48 k-points, spin-polarised): 37 min on 16 vCPUs (AMD EPYC)"}, {"method": "r²SCAN0", "program": "our DFT code", "values": {"formation energy": -0.824}, "minus_measured": {"formation energy": 0.019}, "volume_above_measured_percent": 0.3, "magnetic_order": "ferromagnetic", "vCPU_hours": 76, "longest_run": "Our DFT code, r²SCAN0 relaxation (20 atoms, 48 k-points, spin-polarised, 6 steps): 78 min on 16 vCPUs (Intel Xeon)"}, {"method": "r²SCANh", "program": "our DFT code", "values": {"formation energy": -0.819}, "minus_measured": {"formation energy": 0.024}, "volume_above_measured_percent": 0.4, "magnetic_order": "ferromagnetic", "vCPU_hours": 37, "longest_run": "Our DFT code, r²SCANh single point (20 atoms, 48 k-points, spin-polarised): 25 min on 16 vCPUs (Intel Xeon)"}]}, "without_a_value": [{"methods": ["AM05 in VASP"], "why": "It ran, and gave no value of this that we count. Its report says: Elemental S couldn't be calculated in AM05, so there is no formation energy."}, {"methods": ["PBE+U in our DFT code"], "why": "It ran, and gave no value of this that we count."}, {"methods": ["AFQMC on cohesion, on r²SCAN in our DFT code"], "why": "Our set-up doesn't run it: As it's set up here, AFQMC walks closed shells at one k-point, so it takes only an insulator without moments, and this crystal isn't one."}, {"methods": ["diffusion Monte Carlo on cohesion, on r²SCAN in our DFT code"], "why": "Our set-up doesn't run it: As it's set up here, diffusion Monte Carlo takes only an insulator without moments, and this crystal isn't one."}, {"methods": ["the RPA on formation and cohesion, on r²SCAN in our DFT code"], "why": "It gave no result. Started afresh, as the RPA's runs are, r²SCAN didn't reach the state that it was relaxed in. It changed one Mo atom's moment from 0.1 to 0.0 μB and the cell's net moment from 0.3 to 0.0 μB."}]}